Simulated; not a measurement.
{"formula": "MnSO4", "space_group": "Cmcm", "property": "magnetic order and moments", "units": {"spin moment of Mn": "μB"}, "notes": ["A real order can be non-collinear, or repeat over a longer distance than any of the few arrangements that are calculated.", "An ordered moment that is measured by neutrons includes the orbital part, and in an antiferromagnet is lowered by zero-point fluctuations of the spins, while a calculated one is the spin within a sphere.", "An atom's calculated moment is the spin within a sphere whose radius is about 0.4 of its shortest bond. That isn't what is measured: in an ionic crystal it leaves out part of the ion's spin, a tenth in one test. So no difference from a measured moment is worked out.", "A calculated order is given here only by its sort, so an antiferromagnetic one may have another pattern than the measured one.", "The measured volume is a single paper's, mostly at room temperature, and other papers' can differ from it by 1 or 2%.", "A ground state's magnetic order is among collinear orders.", "A ground state's spin moment of Mn is of the spin within an atomic sphere.", "A hybrid's magnetic order is among a few collinear orders from r²SCAN's search.", "The starting structure is a measured one from the Crystallography Open Database, with 12 atoms in the primitive cell.", "The ground states with a U are in r²SCAN+U (U = 1.7 eV on Mn) and PBE+U (U = 3.9 eV on Mn).", "Each ground state has the lowest of a few collinear magnetic orders, which needn't be the real crystal's.", "A method without structure_from relaxed the crystal itself. Its time sums all of its runs on this crystal, with any search of magnetic orders. A method with structure_from starts from that ground state, whose runs its time leaves out, and so does one with relaxed_again_from, which then relaxes the crystal by its own method. Runs on elements and free atoms, which many crystals share, are mostly left out too. Machines differ, so like runs' times can differ severalfold. K-points are counted before symmetry."], "caution": "Some of these results are doubtful; see the notes after them.", "measured": [{"quantity": "magnetic order", "value": "antiferromagnetic", "conditions": "in a cycloidal spiral, at 4.2 K, by neutron diffraction, on a polycrystal", "source": "Will et al., Journal of Applied Physics, 1965"}, {"quantity": "ordered moment of Mn", "value": 4.8, "conditions": "at 4.2 K, by neutron diffraction, on a polycrystal", "source": "Will et al., Journal of Applied Physics, 1965"}], "calculated": {"the local density approximation": [{"method": "LDA", "program": "our DFT code", "values": {"magnetic order": "antiferromagnetic", "spin moment of Mn": 3.99}, "volume_above_measured_percent": -6.0, "vCPU_hours": 0.33, "longest_run": "Our DFT code, LDA single point (12 atoms, 384 k-points, spin-polarised): 14 s on 4 vCPUs (AMD EPYC)"}], "GGAs": [{"method": "AM05", "program": "VASP 6.6.1", "values": {"magnetic order": "antiferromagnetic", "spin moment of Mn": 4.08}, "volume_above_measured_percent": 1.2}, {"method": "BLYP", "program": "our DFT code", "values": {"magnetic order": "antiferromagnetic", "spin moment of Mn": 4.12}, "volume_above_measured_percent": 8.0, "vCPU_hours": 0.31, "longest_run": "Our DFT code, BLYP single point (12 atoms, 240 k-points, spin-polarised): 15 s on 4 vCPUs (AMD EPYC)"}, {"method": "PBE", "program": "VASP 6.6.1", "values": {"magnetic order": "antiferromagnetic", "spin moment of Mn": 4.12}, "volume_above_measured_percent": 4.2}, {"method": "PBE", "program": "our DFT code", "values": {"magnetic order": "antiferromagnetic", "spin moment of Mn": 4.11}, "volume_above_measured_percent": 4.3, "vCPU_hours": 0.25, "longest_run": "Our DFT code, PBE single point (12 atoms, 240 k-points, spin-polarised): 15 s on 4 vCPUs (AMD EPYC)"}, {"method": "PBEsol", "program": "our DFT code", "values": {"magnetic order": "antiferromagnetic", "spin moment of Mn": 4.06}, "volume_above_measured_percent": -0.9, "vCPU_hours": 0.35, "longest_run": "Our DFT code, PBEsol relaxation (12 atoms, 288 k-points, spin-polarised, 6 steps): 28 s on 16 vCPUs (Intel Xeon)"}, {"method": "PBEsol", "program": "VASP 6.6.1", "values": {"magnetic order": "antiferromagnetic", "spin moment of Mn": 4.07}, "volume_above_measured_percent": -0.9}, {"method": "revPBE", "program": "our DFT code", "values": {"magnetic order": "antiferromagnetic", "spin moment of Mn": 4.15}, "volume_above_measured_percent": 9.0, "vCPU_hours": 0.22, "longest_run": "Our DFT code, revPBE single point (12 atoms, 240 k-points, spin-polarised): 16 s on 4 vCPUs (AMD EPYC)"}, {"method": "RPBE", "program": "our DFT code", "values": {"magnetic order": "antiferromagnetic", "spin moment of Mn": 4.16}, "volume_above_measured_percent": 10.2, "vCPU_hours": 0.26, "longest_run": "Our DFT code, RPBE single point (12 atoms, 240 k-points, spin-polarised): 15 s on 4 vCPUs (AMD EPYC)"}], "GGAs with dispersion forces": [{"method": "BEEF-vdW", "program": "VASP 6.6.1", "values": {"magnetic order": "antiferromagnetic", "spin moment of Mn": 4.2}, "volume_above_measured_percent": 5.3}, {"method": "optB86b-vdW", "program": "VASP 6.6.1", "values": {"magnetic order": "antiferromagnetic", "spin moment of Mn": 4.11}, "volume_above_measured_percent": -0.7}, {"method": "optB88-vdW", "program": "VASP 6.6.1", "values": {"magnetic order": "antiferromagnetic", "spin moment of Mn": 4.12}, "volume_above_measured_percent": 0.0}, {"method": "PBE+D3", "program": "our DFT code", "caution": "Some of these results are doubtful; see the notes after them.", "values": {"magnetic order": "antiferromagnetic", "spin moment of Mn": 4.11}, "volume_above_measured_percent": 0.1, "vCPU_hours": 0.33, "longest_run": "Our DFT code, PBE+D3 single point (12 atoms, 288 k-points, spin-polarised): 18 s on 4 vCPUs (AMD EPYC)"}, {"method": "rev-vdW-DF2", "program": "VASP 6.6.1", "values": {"magnetic order": "antiferromagnetic", "spin moment of Mn": 4.11}, "volume_above_measured_percent": -0.2}, {"method": "revPBE+D3", "program": "our DFT code", "caution": "Some of these results are doubtful; see the notes after them.", "values": {"magnetic order": "antiferromagnetic", "spin moment of Mn": 4.15}, "volume_above_measured_percent": -0.1, "vCPU_hours": 0.29, "longest_run": "Our DFT code, revPBE+D3 single point (12 atoms, 288 k-points, spin-polarised): 18 s on 4 vCPUs (AMD EPYC)"}, {"method": "rVV10", "program": "VASP 6.6.1", "values": {"magnetic order": "antiferromagnetic", "spin moment of Mn": 4.11}, "volume_above_measured_percent": 1.0}, {"method": "vdW-DF-cx", "program": "VASP 6.6.1", "values": {"magnetic order": "antiferromagnetic", "spin moment of Mn": 4.11}, "volume_above_measured_percent": -0.9}, {"method": "vdW-DF2", "program": "VASP 6.6.1", "values": {"magnetic order": "antiferromagnetic", "spin moment of Mn": 4.15}, "volume_above_measured_percent": 6.0}, {"method": "vdW-DF3-opt2", "program": "VASP 6.6.1", "values": {"magnetic order": "antiferromagnetic", "spin moment of Mn": 4.1}, "volume_above_measured_percent": -1.0}], "meta-GGAs": [{"method": "LAK", "program": "VASP 6.6.1", "values": {"magnetic order": "antiferromagnetic", "spin moment of Mn": 4.24}, "volume_above_measured_percent": 0.7}, {"method": "MS2", "program": "VASP 6.6.1", "values": {"magnetic order": "antiferromagnetic", "spin moment of Mn": 4.17}, "volume_above_measured_percent": -0.2}, {"method": "revTPSS", "program": "VASP 6.6.1", "values": {"magnetic order": "antiferromagnetic", "spin moment of Mn": 4.14}, "volume_above_measured_percent": 1.4}, {"method": "r²SCAN", "program": "our DFT code", "values": {"magnetic order": "antiferromagnetic", "spin moment of Mn": 4.2}, "volume_above_measured_percent": -0.4, "vCPU_hours": 0.35, "longest_run": "Our DFT code, r²SCAN relaxation (12 atoms, 288 k-points, spin-polarised, 5 steps): 16 s on 16 vCPUs (Intel Xeon)"}, {"method": "r²SCAN", "program": "VASP 6.6.1", "values": {"magnetic order": "antiferromagnetic", "spin moment of Mn": 4.21}, "volume_above_measured_percent": -0.3}, {"method": "r²SCAN", "program": "ABINIT 10.8.3", "values": {"magnetic order": "antiferromagnetic", "spin moment of Mn": 4.2}, "volume_above_measured_percent": -0.2}, {"method": "r²SCAN+D3", "program": "our DFT code", "caution": "Some of these results are doubtful; see the notes after them.", "values": {"magnetic order": "antiferromagnetic", "spin moment of Mn": 4.19}, "volume_above_measured_percent": -2.1, "vCPU_hours": 0.4, "longest_run": "Our DFT code, r²SCAN+D3 relaxation (12 atoms, 288 k-points, spin-polarised, 6 steps): 19 s on 16 vCPUs (AMD EPYC)"}, {"method": "r²SCAN+D4", "program": "our DFT code", "values": {"magnetic order": "antiferromagnetic", "spin moment of Mn": 4.19}, "volume_above_measured_percent": -1.8, "vCPU_hours": 0.45, "longest_run": "Our DFT code, r²SCAN+D4 single point with band energies (12 atoms, 288 k-points, bands at 23 k-points, spin-polarised): 19 s on 16 vCPUs (Intel Xeon)"}, {"method": "r²SCAN+rVV10", "program": "our DFT code", "values": {"magnetic order": "antiferromagnetic", "spin moment of Mn": 4.19}, "volume_above_measured_percent": -2.4, "vCPU_hours": 0.43, "longest_run": "Our DFT code, r²SCAN+rVV10 relaxation (12 atoms, 288 k-points, spin-polarised, 6 steps): 17 s on 16 vCPUs (Intel Xeon)"}, {"method": "SCAN", "program": "VASP 6.6.1", "caution": "Some of these results are doubtful; see the notes after them.", "values": {"magnetic order": "antiferromagnetic", "spin moment of Mn": 4.2}, "volume_above_measured_percent": -1.3, "notes_on_the_results": {"notes": ["The order that is lowest in the list has no final run to set against this one, so the pattern of the opposed spins is in doubt."]}}], "functionals with a Hubbard U": [{"method": "PBE+U", "program": "our DFT code", "values": {"magnetic order": "antiferromagnetic", "spin moment of Mn": 4.25}, "volume_above_measured_percent": 6.1, "vCPU_hours": 0.24, "longest_run": "Our DFT code, PBE+U single point (12 atoms, 240 k-points, spin-polarised): 17 s on 4 vCPUs (AMD EPYC)"}, {"method": "r²SCAN+U", "program": "our DFT code", "values": {"magnetic order": "antiferromagnetic", "spin moment of Mn": 4.25}, "volume_above_measured_percent": 0.4, "vCPU_hours": 0.43, "longest_run": "Our DFT code, r²SCAN+U single point (12 atoms, 288 k-points, spin-polarised): 83 s on 4 vCPUs (AMD EPYC 7R43)"}], "hybrid functionals": [{"method": "B3LYP", "program": "our DFT code", "values": {"magnetic order": "antiferromagnetic", "spin moment of Mn": 4.23}, "volume_above_measured_percent": 4.6, "vCPU_hours": 1.2, "longest_run": "Our DFT code, B3LYP relaxation (12 atoms, 24 k-points, spin-polarised, 6 steps): 42 s on 16 vCPUs (Intel Xeon)"}, {"method": "HSE06", "program": "our DFT code", "values": {"magnetic order": "antiferromagnetic", "spin moment of Mn": 4.24}, "volume_above_measured_percent": 1.9, "vCPU_hours": 1.1, "longest_run": "Our DFT code, HSE06 single point (12 atoms, 24 k-points, spin-polarised): 37 s on 16 vCPUs (AMD EPYC)"}, {"method": "HSE06+D3", "program": "our DFT code", "caution": "Some of these results are doubtful; see the notes after them.", "values": {"magnetic order": "antiferromagnetic", "spin moment of Mn": 4.24}, "volume_above_measured_percent": -2.1, "vCPU_hours": 1.2, "longest_run": "Our DFT code, HSE06+D3 single point (12 atoms, 24 k-points, spin-polarised): 45 s on 16 vCPUs (AMD EPYC)"}, {"method": "HSEsol", "program": "our DFT code", "values": {"magnetic order": "antiferromagnetic", "spin moment of Mn": 4.21}, "volume_above_measured_percent": -1.8, "vCPU_hours": 3.4, "longest_run": "Our DFT code, HSEsol relaxation (12 atoms, 24 k-points, spin-polarised, 6 steps): 4.0 min on 16 vCPUs (Intel Xeon)"}, {"method": "PBE0", "program": "our DFT code", "values": {"magnetic order": "antiferromagnetic", "spin moment of Mn": 4.24}, "volume_above_measured_percent": 1.7, "vCPU_hours": 1.4, "longest_run": "Our DFT code, PBE0 single point (12 atoms, 24 k-points, spin-polarised): 53 s on 16 vCPUs (Intel Xeon)"}, {"method": "r²SCAN0", "program": "our DFT code", "values": {"magnetic order": "antiferromagnetic", "spin moment of Mn": 4.28}, "volume_above_measured_percent": -1.1, "vCPU_hours": 1.3, "longest_run": "Our DFT code, r²SCAN0 single point (12 atoms, 24 k-points, spin-polarised): 56 s on 16 vCPUs (Intel Xeon)"}, {"method": "r²SCANh", "program": "our DFT code", "values": {"magnetic order": "antiferromagnetic", "spin moment of Mn": 4.23}, "volume_above_measured_percent": -0.7, "vCPU_hours": 1.2, "longest_run": "Our DFT code, r²SCANh relaxation (12 atoms, 24 k-points, spin-polarised, 6 steps): 36 s on 16 vCPUs (Intel Xeon)"}]}, "without_a_value": [{"methods": ["r²SCAN-L in VASP"], "why": "Our set-up doesn't run it."}, {"methods": ["OFR2 in VASP"], "why": "Our set-up doesn't run it."}], "notes_on_the_results": {"notes_on_several_methods": [{"methods": ["PBE+D3", "revPBE+D3", "r²SCAN+D3", "HSE06+D3"], "note": "D3's coefficients change steeply with this crystal's size, which may have given it a false cell, energy, modulus or magnetic order."}]}}